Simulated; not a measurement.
{"formula": "Na7Co2O6", "space_group": "C2/c", "property": "cell", "units": {"volume": "Å³ per atom", "a": "Å", "b": "Å", "c": "Å", "β": "degrees"}, "notes": ["The measured volume is a single paper's, mostly at room temperature, and other papers' can differ from it by 1 or 2%.", "A calculated cell leaves out zero-point and thermal expansion, unless its method names them.", "The starting structure is a measured one from the Crystallography Open Database, with 30 atoms in the primitive cell.", "The ground states with a U are in r²SCAN+U (U = 2.3 eV on Co) and PBE+U (U = 3.32 eV on Co).", "Each ground state has the lowest of a few collinear magnetic orders, which needn't be the real crystal's.", "The measured cell has been carried to the calculated one's setting, which needn't be its paper's.", "A method without structure_from relaxed the crystal itself. Its time sums all of its runs on this crystal, with any search of magnetic orders. A method with structure_from starts from that ground state, whose runs its time leaves out, and so does one with relaxed_again_from, which then relaxes the crystal by its own method. Runs on elements and free atoms, which many crystals share, are mostly left out too. Machines differ, so like runs' times can differ severalfold. K-points are counted before symmetry."], "notes_on_several_methods": [{"methods": ["LDA", "AM05", "BLYP", "PBE", "PBEsol", "revPBE", "RPBE", "BEEF-vdW", "optB86b-vdW", "optB88-vdW", "PBE+D3", "rev-vdW-DF2", "revPBE+D3", "rVV10", "vdW-DF-cx", "vdW-DF2", "vdW-DF3-opt2", "LAK", "MS2", "r²SCAN", "r²SCAN+D3", "r²SCAN+D4", "r²SCAN+rVV10"], "note": "The ground state's runs didn't search the filling of the open d or f shell, so a state of lower energy, perhaps with a gap, may have been missed."}], "measured": [{"quantity": "volume", "value": 14.47, "conditions": "at an unlisted temperature", "source": "Sofin et al., Solid State Sciences 6, 1163, 2004; COD 1534980"}, {"quantity": "a", "value": 14.603, "conditions": "at an unlisted temperature", "source": "Sofin et al., Solid State Sciences 6, 1163, 2004; COD 1534980"}, {"quantity": "b", "value": 5.813, "conditions": "at an unlisted temperature", "source": "Sofin et al., Solid State Sciences 6, 1163, 2004; COD 1534980"}, {"quantity": "c", "value": 10.586, "conditions": "at an unlisted temperature", "source": "Sofin et al., Solid State Sciences 6, 1163, 2004; COD 1534980"}, {"quantity": "β", "value": 104.97, "conditions": "at an unlisted temperature", "source": "Sofin et al., Solid State Sciences 6, 1163, 2004; COD 1534980"}], "calculated": {"the local density approximation": [{"method": "LDA", "program": "our DFT code", "values": {"volume": 13.23, "a": 14.381, "b": 5.579, "c": 10.276, "β": 105.6}, "minus_measured": {"volume": -1.24, "a": -0.222, "b": -0.234, "c": -0.31, "β": 0.63}, "volume_above_measured_percent": -8.5, "magnetic_order": "antiferromagnetic", "vCPU_hours": 3.5, "longest_run": "Our DFT code, LDA single point with band energies (30 atoms, 240 k-points, bands at 166 k-points, spin-polarised): 5.6 min on 16 vCPUs (AMD EPYC)"}], "GGAs": [{"method": "AM05", "program": "VASP 6.6.1", "values": {"volume": 14.44, "a": 14.868, "b": 5.759, "c": 10.478, "β": 105.11}, "minus_measured": {"volume": -0.03, "a": 0.265, "b": -0.054, "c": -0.108, "β": 0.14}, "volume_above_measured_percent": -0.2, "magnetic_order": "antiferromagnetic"}, {"method": "BLYP", "program": "our DFT code", "values": {"volume": 15.0, "a": 14.91, "b": 5.846, "c": 10.678, "β": 104.77}, "minus_measured": {"volume": 0.53, "a": 0.307, "b": 0.033, "c": 0.092, "β": -0.2}, "volume_above_measured_percent": 3.7, "magnetic_order": "antiferromagnetic", "vCPU_hours": 3.0, "longest_run": "Our DFT code, BLYP single point with band energies (30 atoms, 240 k-points, bands at 166 k-points, spin-polarised): 3.3 min on 16 vCPUs (AMD EPYC)"}, {"method": "PBE", "program": "VASP 6.6.1", "values": {"volume": 14.71, "a": 14.889, "b": 5.798, "c": 10.588, "β": 105.05}, "minus_measured": {"volume": 0.24, "a": 0.286, "b": -0.015, "c": 0.002, "β": 0.08}, "volume_above_measured_percent": 1.7, "magnetic_order": "antiferromagnetic"}, {"method": "PBE", "program": "our DFT code", "values": {"volume": 14.68, "a": 14.87, "b": 5.795, "c": 10.583, "β": 105}, "minus_measured": {"volume": 0.21, "a": 0.267, "b": -0.018, "c": -0.003, "β": 0.03}, "volume_above_measured_percent": 1.5, "magnetic_order": "antiferromagnetic", "vCPU_hours": 2.5, "longest_run": "Our DFT code, PBE single point with band energies (30 atoms, 240 k-points, bands at 166 k-points, spin-polarised): 2.9 min on 16 vCPUs (Intel Xeon)"}, {"method": "PBEsol", "program": "our DFT code", "values": {"volume": 14.08, "a": 14.707, "b": 5.704, "c": 10.439, "β": 105.27}, "minus_measured": {"volume": -0.39, "a": 0.104, "b": -0.109, "c": -0.147, "β": 0.3}, "volume_above_measured_percent": -2.7, "magnetic_order": "antiferromagnetic", "vCPU_hours": 2.1, "longest_run": "Our DFT code, PBEsol single point with band energies (30 atoms, 240 k-points, bands at 166 k-points, spin-polarised): 91 s on 16 vCPUs (AMD EPYC)"}, {"method": "PBEsol", "program": "VASP 6.6.1", "values": {"volume": 14.14, "a": 14.738, "b": 5.714, "c": 10.445, "β": 105.29}, "minus_measured": {"volume": -0.33, "a": 0.135, "b": -0.099, "c": -0.141, "β": 0.32}, "volume_above_measured_percent": -2.3, "magnetic_order": "antiferromagnetic"}, {"method": "revPBE", "program": "our DFT code", "values": {"volume": 15.39, "a": 15.117, "b": 5.904, "c": 10.691, "β": 104.67}, "minus_measured": {"volume": 0.92, "a": 0.514, "b": 0.091, "c": 0.105, "β": -0.3}, "volume_above_measured_percent": 6.3, "magnetic_order": "antiferromagnetic", "vCPU_hours": 3.3, "longest_run": "Our DFT code, revPBE single point (60 atoms, 50 k-points, spin-polarised, light settings): 3.0 min on 16 vCPUs (Intel Xeon)"}, {"method": "RPBE", "program": "our DFT code", "values": {"volume": 15.52, "a": 15.155, "b": 5.924, "c": 10.721, "β": 104.63}, "minus_measured": {"volume": 1.05, "a": 0.552, "b": 0.111, "c": 0.135, "β": -0.34}, "volume_above_measured_percent": 7.3, "magnetic_order": "antiferromagnetic", "vCPU_hours": 2.6, "longest_run": "Our DFT code, RPBE single point with band energies (30 atoms, 200 k-points, bands at 155 k-points, spin-polarised): 2.5 min on 16 vCPUs (Intel Xeon)"}], "GGAs with dispersion forces": [{"method": "BEEF-vdW", "program": "VASP 6.6.1", "values": {"volume": 14.83, "a": 14.872, "b": 5.818, "c": 10.658, "β": 105.19}, "minus_measured": {"volume": 0.36, "a": 0.269, "b": 0.005, "c": 0.072, "β": 0.22}, "volume_above_measured_percent": 2.5, "magnetic_order": "antiferromagnetic"}, {"method": "optB86b-vdW", "program": "VASP 6.6.1", "values": {"volume": 14.22, "a": 14.717, "b": 5.723, "c": 10.513, "β": 105.55}, "minus_measured": {"volume": -0.25, "a": 0.114, "b": -0.09, "c": -0.073, "β": 0.58}, "volume_above_measured_percent": -1.7, "magnetic_order": "antiferromagnetic"}, {"method": "optB88-vdW", "program": "VASP 6.6.1", "values": {"volume": 14.21, "a": 14.67, "b": 5.724, "c": 10.538, "β": 105.53}, "minus_measured": {"volume": -0.26, "a": 0.067, "b": -0.089, "c": -0.048, "β": 0.56}, "volume_above_measured_percent": -1.8, "magnetic_order": "antiferromagnetic"}, {"method": "PBE+D3", "program": "our DFT code", "values": {"volume": 13.98, "a": 14.584, "b": 5.7, "c": 10.488, "β": 105.78}, "minus_measured": {"volume": -0.49, "a": -0.019, "b": -0.113, "c": -0.098, "β": 0.81}, "volume_above_measured_percent": -3.4, "magnetic_order": "antiferromagnetic", "vCPU_hours": 3.3, "longest_run": "Our DFT code, PBE+D3 single point with band energies (30 atoms, 240 k-points, bands at 166 k-points, spin-polarised): 2.8 min on 16 vCPUs (Intel Xeon)"}, {"method": "rev-vdW-DF2", "program": "VASP 6.6.1", "values": {"volume": 14.28, "a": 14.728, "b": 5.733, "c": 10.523, "β": 105.41}, "minus_measured": {"volume": -0.19, "a": 0.125, "b": -0.08, "c": -0.063, "β": 0.44}, "volume_above_measured_percent": -1.3, "magnetic_order": "antiferromagnetic"}, {"method": "revPBE+D3", "program": "our DFT code", "values": {"volume": 13.99, "a": 14.562, "b": 5.713, "c": 10.511, "β": 106.3}, "minus_measured": {"volume": -0.48, "a": -0.041, "b": -0.1, "c": -0.075, "β": 1.33}, "volume_above_measured_percent": -3.3, "magnetic_order": "antiferromagnetic", "vCPU_hours": 2.7, "longest_run": "Our DFT code, revPBE+D3 single point with band energies (30 atoms, 240 k-points, bands at 166 k-points, spin-polarised): 3.1 min on 16 vCPUs (AMD EPYC)"}, {"method": "rVV10", "program": "VASP 6.6.1", "values": {"volume": 14.34, "a": 14.688, "b": 5.742, "c": 10.588, "β": 105.48}, "minus_measured": {"volume": -0.13, "a": 0.085, "b": -0.071, "c": 0.002, "β": 0.51}, "volume_above_measured_percent": -0.9, "magnetic_order": "antiferromagnetic"}, {"method": "vdW-DF-cx", "program": "VASP 6.6.1", "values": {"volume": 14.4, "a": 14.834, "b": 5.753, "c": 10.508, "β": 105.47}, "minus_measured": {"volume": -0.07, "a": 0.231, "b": -0.06, "c": -0.078, "β": 0.5}, "volume_above_measured_percent": -0.5, "magnetic_order": "antiferromagnetic"}, {"method": "vdW-DF2", "program": "VASP 6.6.1", "values": {"volume": 14.83, "a": 14.787, "b": 5.812, "c": 10.729, "β": 105.21}, "minus_measured": {"volume": 0.36, "a": 0.184, "b": -0.001, "c": 0.143, "β": 0.24}, "volume_above_measured_percent": 2.5, "magnetic_order": "antiferromagnetic"}, {"method": "vdW-DF3-opt2", "program": "VASP 6.6.1", "values": {"volume": 14.13, "a": 14.673, "b": 5.709, "c": 10.498, "β": 105.47}, "minus_measured": {"volume": -0.34, "a": 0.07, "b": -0.104, "c": -0.088, "β": 0.5}, "volume_above_measured_percent": -2.4, "magnetic_order": "antiferromagnetic"}], "meta-GGAs": [{"method": "LAK", "program": "VASP 6.6.1", "values": {"volume": 14.03, "a": 14.48, "b": 5.705, "c": 10.563, "β": 105.25}, "minus_measured": {"volume": -0.44, "a": -0.123, "b": -0.108, "c": -0.023, "β": 0.28}, "volume_above_measured_percent": -3.0, "magnetic_order": "antiferromagnetic"}, {"method": "MS2", "program": "VASP 6.6.1", "notes": ["In our tests on magnetic metals, MS2's runs in VASP on one structure settled in states up to 0.17 eV per atom apart."], "values": {"volume": 14.02, "a": 14.534, "b": 5.707, "c": 10.509, "β": 105.16}, "minus_measured": {"volume": -0.45, "a": -0.069, "b": -0.106, "c": -0.077, "β": 0.19}, "volume_above_measured_percent": -3.1, "magnetic_order": "antiferromagnetic, undecided"}, {"method": "r²SCAN", "program": "our DFT code", "values": {"volume": 14.02, "a": 14.561, "b": 5.709, "c": 10.491, "β": 105.27}, "minus_measured": {"volume": -0.45, "a": -0.042, "b": -0.104, "c": -0.095, "β": 0.3}, "volume_above_measured_percent": -3.1, "magnetic_order": "antiferromagnetic", "vCPU_hours": 3.1, "longest_run": "Our DFT code, r²SCAN single point (30 atoms, 100 k-points, spin-polarised, light settings): 2.3 min on 16 vCPUs (Intel Xeon)"}, {"method": "r²SCAN", "program": "VASP 6.6.1", "values": {"volume": 13.93, "a": 14.533, "b": 5.694, "c": 10.48, "β": 105.42}, "minus_measured": {"volume": -0.54, "a": -0.07, "b": -0.119, "c": -0.106, "β": 0.45}, "volume_above_measured_percent": -3.7, "magnetic_order": "antiferromagnetic"}, {"method": "r²SCAN+D3", "program": "our DFT code", "values": {"volume": 13.72, "a": 14.425, "b": 5.669, "c": 10.45, "β": 105.61}, "minus_measured": {"volume": -0.75, "a": -0.178, "b": -0.144, "c": -0.136, "β": 0.64}, "volume_above_measured_percent": -5.2, "magnetic_order": "antiferromagnetic", "vCPU_hours": 4.4, "longest_run": "Our DFT code, r²SCAN+D3 single point with band energies (30 atoms, 240 k-points, bands at 166 k-points, spin-polarised): 6.2 min on 16 vCPUs (AMD EPYC)"}, {"method": "r²SCAN+D4", "program": "our DFT code", "values": {"volume": 13.91, "a": 14.511, "b": 5.695, "c": 10.474, "β": 105.35}, "minus_measured": {"volume": -0.56, "a": -0.092, "b": -0.118, "c": -0.112, "β": 0.38}, "volume_above_measured_percent": -3.8, "magnetic_order": "antiferromagnetic", "vCPU_hours": 3.1, "longest_run": "Our DFT code, r²SCAN+D4 single point with band energies (30 atoms, 240 k-points, bands at 166 k-points, spin-polarised): 2.3 min on 16 vCPUs (AMD EPYC)"}, {"method": "r²SCAN+rVV10", "program": "our DFT code", "values": {"volume": 13.82, "a": 14.48, "b": 5.681, "c": 10.459, "β": 105.45}, "minus_measured": {"volume": -0.65, "a": -0.123, "b": -0.132, "c": -0.127, "β": 0.48}, "volume_above_measured_percent": -4.5, "magnetic_order": "antiferromagnetic", "vCPU_hours": 3.6, "longest_run": "Our DFT code, r²SCAN+rVV10 single point with band energies (30 atoms, 240 k-points, bands at 166 k-points, spin-polarised): 3.5 min on 16 vCPUs (AMD EPYC)"}], "functionals with a Hubbard U": [{"method": "PBE+U", "program": "our DFT code", "values": {"volume": 14.72, "a": 14.699, "b": 5.826, "c": 10.686, "β": 105.19}, "minus_measured": {"volume": 0.25, "a": 0.096, "b": 0.013, "c": 0.1, "β": 0.22}, "volume_above_measured_percent": 1.7, "magnetic_order": "antiferromagnetic, undecided", "vCPU_hours": 13, "longest_run": "Our DFT code, PBE+U single point (30 atoms, 72 k-points, spin-polarised, light settings): 9.5 min on 16 vCPUs (Intel Xeon)"}, {"method": "r²SCAN+U", "program": "our DFT code", "values": {"volume": 14.17}, "minus_measured": {"volume": -0.3}, "volume_above_measured_percent": -2.1, "magnetic_order": "ferrimagnetic", "vCPU_hours": 116, "longest_run": "Our DFT code, r²SCAN+U relaxation (60 atoms, 60 k-points, spin-polarised, 16 steps): 2.6 h on 32 vCPUs (AMD EPYC)", "notes_on_the_results": {"notes": ["Its relaxed structure has space group Cc."]}}], "hybrid functionals": [{"method": "HSE06", "program": "our DFT code", "values": {"volume": 14.33, "a": 14.524, "b": 5.779, "c": 10.6, "β": 104.98}, "minus_measured": {"volume": -0.14, "a": -0.079, "b": -0.034, "c": 0.014, "β": 0.01}, "volume_above_measured_percent": -1.0, "magnetic_order": "ferrimagnetic", "vCPU_hours": 156, "longest_run": "Our DFT code, HSE06 relaxation (30 atoms, 30 k-points, spin-polarised, 6 steps): 87 min on 32 vCPUs (Intel Xeon)"}, {"method": "HSE06+D3", "program": "our DFT code", "values": {"volume": 13.45, "a": 14.146, "b": 5.662, "c": 10.487, "β": 106.11}, "minus_measured": {"volume": -1.02, "a": -0.457, "b": -0.151, "c": -0.099, "β": 1.14}, "volume_above_measured_percent": -7.1, "magnetic_order": "ferrimagnetic", "vCPU_hours": 122, "longest_run": "Our DFT code, HSE06+D3 single point (30 atoms, 30 k-points, spin-polarised): 49 min on 32 vCPUs (Intel Xeon)"}, {"method": "HSEsol", "program": "our DFT code", "values": {"volume": 13.88, "a": 14.411, "b": 5.709, "c": 10.494, "β": 105.24}, "minus_measured": {"volume": -0.59, "a": -0.192, "b": -0.104, "c": -0.092, "β": 0.27}, "volume_above_measured_percent": -4.1, "magnetic_order": "ferrimagnetic", "vCPU_hours": 369, "longest_run": "Our DFT code, HSEsol relaxation (30 atoms, 30 k-points, spin-polarised, 11 steps): 2.9 h on 32 vCPUs (Intel Xeon)"}, {"method": "PBE0", "program": "our DFT code", "values": {"volume": 14.31, "a": 14.522, "b": 5.777, "c": 10.596, "β": 105.04}, "minus_measured": {"volume": -0.16, "a": -0.081, "b": -0.036, "c": 0.01, "β": 0.07}, "volume_above_measured_percent": -1.1, "magnetic_order": "ferrimagnetic", "vCPU_hours": 232, "longest_run": "Our DFT code, PBE0 relaxation (30 atoms, 30 k-points, spin-polarised, 11 steps): 2.5 h on 32 vCPUs (Intel Xeon)"}, {"method": "r²SCAN0", "program": "our DFT code", "values": {"volume": 13.91, "a": 14.319, "b": 5.724, "c": 10.554, "β": 105.24}, "minus_measured": {"volume": -0.56, "a": -0.284, "b": -0.089, "c": -0.032, "β": 0.27}, "volume_above_measured_percent": -3.8, "magnetic_order": "ferrimagnetic", "vCPU_hours": 158, "longest_run": "Our DFT code, r²SCAN0 relaxation (30 atoms, 30 k-points, spin-polarised, 9 steps): 2.5 h on 32 vCPUs (Intel Xeon)"}, {"method": "r²SCANh", "program": "our DFT code", "values": {"volume": 13.92, "a": 14.448, "b": 5.712, "c": 10.499, "β": 105.42}, "minus_measured": {"volume": -0.55, "a": -0.155, "b": -0.101, "c": -0.087, "β": 0.45}, "volume_above_measured_percent": -3.8, "magnetic_order": "antiferromagnetic, undecided", "vCPU_hours": 65, "longest_run": "Our DFT code, r²SCANh relaxation (30 atoms, 30 k-points, spin-polarised, 4 steps): 27 min on 32 vCPUs (Intel Xeon)"}]}, "without_a_value": [{"methods": ["SCAN in VASP"], "why": "Our set-up doesn't run it."}, {"methods": ["r²SCAN in ABINIT", "revTPSS in VASP"], "why": "It gave no result. It was stopped before it finished."}, {"methods": ["r²SCAN-L in VASP"], "why": "Our set-up doesn't run it."}, {"methods": ["OFR2 in VASP"], "why": "Our set-up doesn't run it."}]}